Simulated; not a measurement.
{"formula": "MgTe2O5", "space_group": "Pbcn", "property": "cell", "units": {"volume": "Å³ per atom", "a": "Å", "b": "Å", "c": "Å"}, "notes": ["The measured volume is a single paper's, mostly at room temperature, and other papers' can differ from it by 1 or 2%.", "A calculated cell leaves out zero-point and thermal expansion, unless its method names them.", "The starting structure is a measured one from the Crystallography Open Database, with 32 atoms in the primitive cell.", "A method without structure_from relaxed the crystal itself. Its time sums all of its runs on this crystal, with any search of magnetic orders. A method with structure_from starts from that ground state, whose runs its time leaves out, and so does one with relaxed_again_from, which then relaxes the crystal by its own method. Runs on elements and free atoms, which many crystals share, are mostly left out too. Machines differ, so like runs' times can differ severalfold. K-points are counted before symmetry."], "measured": [{"quantity": "volume", "value": 14.44, "conditions": "at 295 K", "source": "Weil, Acta Crystallographica E, 2005; COD 2207243"}, {"quantity": "a", "value": 7.239, "conditions": "at 295 K", "source": "Weil, Acta Crystallographica E, 2005; COD 2207243"}, {"quantity": "b", "value": 10.658, "conditions": "at 295 K", "source": "Weil, Acta Crystallographica E, 2005; COD 2207243"}, {"quantity": "c", "value": 5.988, "conditions": "at 295 K", "source": "Weil, Acta Crystallographica E, 2005; COD 2207243"}], "calculated": {"the local density approximation": [{"method": "LDA", "program": "dft", "values": {"volume": 13.82, "a": 7.198, "b": 10.485, "c": 5.861}, "minus_measured": {"volume": -0.62, "a": -0.041, "b": -0.173, "c": -0.127}, "volume_above_measured_percent": -4.3, "vCPU_hours": 0.21, "longest_run": "LDA single point (32 atoms, 24 k-points, spin-polarised): 23 s on 4 vCPUs (AMD EPYC)"}], "GGAs": [{"method": "BLYP", "program": "dft", "values": {"volume": 15.86, "a": 7.534, "b": 10.955, "c": 6.15}, "minus_measured": {"volume": 1.42, "a": 0.295, "b": 0.297, "c": 0.162}, "volume_above_measured_percent": 9.9, "vCPU_hours": 0.16, "longest_run": "BLYP single point (32 atoms, 24 k-points, spin-polarised): 28 s on 4 vCPUs (AMD EPYC)"}, {"method": "PBE", "program": "dft", "values": {"volume": 15.22, "a": 7.406, "b": 10.848, "c": 6.061}, "minus_measured": {"volume": 0.78, "a": 0.167, "b": 0.19, "c": 0.073}, "volume_above_measured_percent": 5.4, "vCPU_hours": 0.19, "longest_run": "PBE single point (32 atoms, 24 k-points, spin-polarised): 27 s on 4 vCPUs (AMD EPYC)"}, {"method": "PBEsol", "program": "dft", "values": {"volume": 14.45, "a": 7.287, "b": 10.667, "c": 5.948}, "minus_measured": {"volume": 0.01, "a": 0.048, "b": 0.009, "c": -0.04}, "volume_above_measured_percent": 0.1, "vCPU_hours": 0.18, "longest_run": "PBEsol single point (32 atoms, 24 k-points, spin-polarised): 26 s on 4 vCPUs (AMD EPYC)"}, {"method": "revPBE", "program": "dft", "values": {"volume": 15.82, "a": 7.483, "b": 10.994, "c": 6.152}, "minus_measured": {"volume": 1.38, "a": 0.244, "b": 0.336, "c": 0.164}, "volume_above_measured_percent": 9.6, "vCPU_hours": 0.16, "longest_run": "revPBE single point (32 atoms, 24 k-points, spin-polarised): 28 s on 4 vCPUs (AMD EPYC)"}, {"method": "RPBE", "program": "dft", "values": {"volume": 16.02, "a": 7.509, "b": 11.035, "c": 6.186}, "minus_measured": {"volume": 1.58, "a": 0.27, "b": 0.377, "c": 0.198}, "volume_above_measured_percent": 10.9, "vCPU_hours": 0.21, "longest_run": "RPBE single point (32 atoms, 24 k-points, spin-polarised): 26 s on 4 vCPUs (AMD EPYC)"}], "GGAs with dispersion forces": [{"method": "PBE+D3", "program": "dft", "values": {"volume": 14.6, "a": 7.309, "b": 10.693, "c": 5.976}, "minus_measured": {"volume": 0.16, "a": 0.07, "b": 0.035, "c": -0.012}, "volume_above_measured_percent": 1.1, "vCPU_hours": 0.16, "longest_run": "PBE+D3 single point (32 atoms, 24 k-points, spin-polarised): 26 s on 4 vCPUs (AMD EPYC)"}, {"method": "revPBE+D3", "program": "dft", "values": {"volume": 14.54, "a": 7.281, "b": 10.679, "c": 5.983}, "minus_measured": {"volume": 0.1, "a": 0.042, "b": 0.021, "c": -0.005}, "volume_above_measured_percent": 0.7, "vCPU_hours": 0.22, "longest_run": "revPBE+D3 single point (32 atoms, 24 k-points, spin-polarised): 29 s on 4 vCPUs (AMD EPYC)"}], "meta-GGAs": [{"method": "r²SCAN", "program": "dft", "values": {"volume": 14.59, "a": 7.291, "b": 10.697, "c": 5.988}, "minus_measured": {"volume": 0.15, "a": 0.052, "b": 0.039, "c": 0.0}, "volume_above_measured_percent": 1.1, "vCPU_hours": 0.27, "longest_run": "r²SCAN single point (32 atoms, 24 k-points, spin-polarised): 31 s on 4 vCPUs (AMD EPYC)"}, {"method": "r²SCAN+D3", "program": "dft", "values": {"volume": 14.35, "a": 7.253, "b": 10.636, "c": 5.951}, "minus_measured": {"volume": -0.09, "a": 0.014, "b": -0.022, "c": -0.037}, "volume_above_measured_percent": -0.6, "vCPU_hours": 0.3, "longest_run": "r²SCAN+D3 relaxation (32 atoms, 24 k-points, 8 steps): 34 s on 16 vCPUs (Intel Xeon)"}, {"method": "r²SCAN+D4", "program": "dft", "values": {"volume": 14.38, "a": 7.257, "b": 10.643, "c": 5.957}, "minus_measured": {"volume": -0.06, "a": 0.018, "b": -0.015, "c": -0.031}, "volume_above_measured_percent": -0.4, "vCPU_hours": 0.19, "longest_run": "r²SCAN+D4 single point (32 atoms, 24 k-points, spin-polarised): 32 s on 4 vCPUs (AMD EPYC)"}, {"method": "r²SCAN+rVV10", "program": "dft", "values": {"volume": 14.33, "a": 7.247, "b": 10.627, "c": 5.955}, "minus_measured": {"volume": -0.11, "a": 0.008, "b": -0.031, "c": -0.033}, "volume_above_measured_percent": -0.7, "vCPU_hours": 0.24, "longest_run": "r²SCAN+rVV10 relaxation (32 atoms, 24 k-points, 8 steps): 12 s on 16 vCPUs (AMD EPYC)"}], "hybrid functionals": [{"method": "B3LYP", "program": "dft", "values": {"volume": 15.2, "a": 7.42, "b": 10.831, "c": 6.051}, "minus_measured": {"volume": 0.76, "a": 0.181, "b": 0.173, "c": 0.063}, "volume_above_measured_percent": 5.3, "vCPU_hours": 2.1, "longest_run": "B3LYP relaxation (32 atoms, 18 k-points, 8 steps): 5.6 min on 16 vCPUs (Intel Xeon)"}, {"method": "HSE06", "program": "dft", "values": {"volume": 14.64, "a": 7.309, "b": 10.734, "c": 5.97}, "minus_measured": {"volume": 0.2, "a": 0.07, "b": 0.076, "c": -0.018}, "volume_above_measured_percent": 1.4, "vCPU_hours": 0.93, "longest_run": "HSE06 relaxation (32 atoms, 18 k-points, 6 steps): 75 s on 16 vCPUs (AMD EPYC)"}, {"method": "HSE06+D3", "program": "dft", "values": {"volume": 14.03, "a": 7.219, "b": 10.582, "c": 5.877}, "minus_measured": {"volume": -0.41, "a": -0.02, "b": -0.076, "c": -0.111}, "volume_above_measured_percent": -2.8, "vCPU_hours": 0.84, "longest_run": "HSE06+D3 relaxation (32 atoms, 18 k-points, 7 steps): 74 s on 16 vCPUs (AMD EPYC)"}, {"method": "HSEsol", "program": "dft", "values": {"volume": 14.14, "a": 7.235, "b": 10.613, "c": 5.894}, "minus_measured": {"volume": -0.3, "a": -0.004, "b": -0.045, "c": -0.094}, "volume_above_measured_percent": -2.0, "vCPU_hours": 4.8, "longest_run": "HSEsol relaxation (32 atoms, 18 k-points, 8 steps): 15 min on 16 vCPUs (Intel Xeon)"}, {"method": "PBE0", "program": "dft", "values": {"volume": 14.63, "a": 7.304, "b": 10.729, "c": 5.973}, "minus_measured": {"volume": 0.19, "a": 0.065, "b": 0.071, "c": -0.015}, "volume_above_measured_percent": 1.3, "vCPU_hours": 0.96, "longest_run": "PBE0 relaxation (32 atoms, 18 k-points, 6 steps): 1.7 min on 16 vCPUs (AMD EPYC)"}, {"method": "r²SCAN0", "program": "dft", "values": {"volume": 14.31, "a": 7.246, "b": 10.64, "c": 5.941}, "minus_measured": {"volume": -0.13, "a": 0.007, "b": -0.018, "c": -0.047}, "volume_above_measured_percent": -0.8, "vCPU_hours": 1.2, "longest_run": "r²SCAN0 relaxation (32 atoms, 18 k-points, 8 steps): 2.6 min on 16 vCPUs (Intel Xeon)"}, {"method": "r²SCANh", "program": "dft", "values": {"volume": 14.49, "a": 7.272, "b": 10.673, "c": 5.972}, "minus_measured": {"volume": 0.05, "a": 0.033, "b": 0.015, "c": -0.016}, "volume_above_measured_percent": 0.3, "vCPU_hours": 0.84, "longest_run": "r²SCANh relaxation (32 atoms, 18 k-points, 7 steps): 81 s on 16 vCPUs (AMD EPYC)"}]}}